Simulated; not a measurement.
{"formula": "CdF2", "space_group": "Fm-3m", "property": "cell", "units": {"volume": "Å³ per atom", "a": "Å"}, "notes": ["The measured volume is a single paper's, mostly at room temperature, and other papers' can differ from it by 1 or 2%.", "A calculated cell leaves out zero-point and thermal expansion, unless its method names them.", "The starting structure is a measured one from the Crystallography Open Database, with 3 atoms in the primitive cell.", "A method without structure_from relaxed the crystal itself. Its time sums all of its runs on this crystal, with any search of magnetic orders. A method with structure_from starts from that ground state, whose runs its time leaves out, and so does one with relaxed_again_from, which then relaxes the crystal by its own method. Runs on elements and free atoms, which many crystals share, are mostly left out too. Machines differ, so like runs' times can differ severalfold. K-points are counted before symmetry."], "measured": [{"quantity": "volume", "value": 13.04, "conditions": "at an unlisted temperature", "source": "Wyckoff, Crystal Structures, volume 1, 1963; COD 9009006"}, {"quantity": "a", "value": 5.388, "conditions": "at an unlisted temperature", "source": "Wyckoff, Crystal Structures, volume 1, 1963; COD 9009006"}], "calculated": {"learned potentials": [{"method": "MACE-MPA-0 (a learned potential that was trained on PBE), at its own relaxed structure and not DFT's", "program": "UPET 0.3.1; MACE 0.3.16; ASE 3.30", "calculation": "a look by learned potentials", "values": {"volume": 13.81}, "minus_measured": {"volume": 0.77}, "vCPU_hours": 0.23, "longest_run": "The learned potentials MACE-MPA-0, PET-MAD, PET-OMat and PET-OMATPES, relaxation in each (12 atoms): 36 s on 4 vCPUs (AMD EPYC)", "time_is_shared_with": ["PET-MAD", "PET-OMATPES", "PET-OMat"]}, {"method": "PET-MAD (a learned potential that was trained on r²SCAN), at its own relaxed structure and not DFT's", "program": "UPET 0.3.1; MACE 0.3.16; ASE 3.30", "calculation": "a look by learned potentials", "values": {"volume": 13.0}, "minus_measured": {"volume": -0.04}, "vCPU_hours": 0.23, "longest_run": "The learned potentials MACE-MPA-0, PET-MAD, PET-OMat and PET-OMATPES, relaxation in each (12 atoms): 36 s on 4 vCPUs (AMD EPYC)", "time_is_shared_with": ["PET-OMATPES", "PET-OMat", "MACE-MPA-0"]}, {"method": "PET-OMat (a learned potential that was trained on PBE), at its own relaxed structure and not DFT's", "program": "UPET 0.3.1; MACE 0.3.16; ASE 3.30", "calculation": "a look by learned potentials", "values": {"volume": 13.8}, "minus_measured": {"volume": 0.76}, "vCPU_hours": 0.23, "longest_run": "The learned potentials MACE-MPA-0, PET-MAD, PET-OMat and PET-OMATPES, relaxation in each (12 atoms): 36 s on 4 vCPUs (AMD EPYC)", "time_is_shared_with": ["PET-MAD", "PET-OMATPES", "MACE-MPA-0"]}, {"method": "PET-OMATPES (a learned potential that was trained on r²SCAN), at its own relaxed structure and not DFT's", "program": "UPET 0.3.1; MACE 0.3.16; ASE 3.30", "calculation": "a look by learned potentials", "values": {"volume": 13.13}, "minus_measured": {"volume": 0.09}, "vCPU_hours": 0.23, "longest_run": "The learned potentials MACE-MPA-0, PET-MAD, PET-OMat and PET-OMATPES, relaxation in each (12 atoms): 36 s on 4 vCPUs (AMD EPYC)", "time_is_shared_with": ["PET-MAD", "PET-OMat", "MACE-MPA-0"]}], "the local density approximation": [{"method": "LDA", "program": "our DFT code", "values": {"volume": 12.39, "a": 5.297}, "minus_measured": {"volume": -0.65, "a": -0.091}, "volume_above_measured_percent": -5.0, "vCPU_hours": 0.0056, "longest_run": "Our DFT code, LDA single point (3 atoms, 6×6×6 k-mesh, spin-polarised): 1 s on 4 vCPUs (Intel Xeon)"}], "GGAs": [{"method": "AM05", "program": "VASP 6.6.1", "values": {"volume": 13.16, "a": 5.405}, "minus_measured": {"volume": 0.12, "a": 0.017}, "volume_above_measured_percent": 0.9}, {"method": "BLYP", "program": "our DFT code", "values": {"volume": 14.11, "a": 5.533}, "minus_measured": {"volume": 1.07, "a": 0.145}, "volume_above_measured_percent": 8.3, "vCPU_hours": 0.014, "longest_run": "Our DFT code, BLYP relaxation (3 atoms, 6×6×6 k-mesh, 7 steps): 7 s on 4 vCPUs (Intel Xeon)"}, {"method": "PBE", "program": "VASP 6.6.1", "values": {"volume": 13.71, "a": 5.479}, "minus_measured": {"volume": 0.67, "a": 0.091}, "volume_above_measured_percent": 5.2}, {"method": "PBE", "program": "our DFT code", "values": {"volume": 13.72, "a": 5.481}, "minus_measured": {"volume": 0.68, "a": 0.093}, "volume_above_measured_percent": 5.3, "vCPU_hours": 0.01, "longest_run": "Our DFT code, PBE relaxation (3 atoms, 6×6×6 k-mesh, 5 steps): 3 s on 4 vCPUs (Intel Xeon)"}, {"method": "PBEsol", "program": "our DFT code", "values": {"volume": 13.0, "a": 5.383}, "minus_measured": {"volume": -0.04, "a": -0.005}, "volume_above_measured_percent": -0.3, "vCPU_hours": 0.0078, "longest_run": "Our DFT code, PBEsol single point (3 atoms, 1,024 k-points): 2 s on 4 vCPUs (Intel Xeon)"}, {"method": "PBEsol", "program": "VASP 6.6.1", "values": {"volume": 12.99, "a": 5.382}, "minus_measured": {"volume": -0.05, "a": -0.006}, "volume_above_measured_percent": -0.4}, {"method": "revPBE", "program": "our DFT code", "values": {"volume": 14.24, "a": 5.549}, "minus_measured": {"volume": 1.2, "a": 0.161}, "volume_above_measured_percent": 9.2, "vCPU_hours": 0.012, "longest_run": "Our DFT code, revPBE single point with band energies (3 atoms, 6×6×6 k-mesh, bands at 68 k-points): 3 s on 4 vCPUs (Intel Xeon)"}, {"method": "RPBE", "program": "our DFT code", "values": {"volume": 14.43, "a": 5.574}, "minus_measured": {"volume": 1.39, "a": 0.186}, "volume_above_measured_percent": 10.7, "vCPU_hours": 0.0078, "longest_run": "Our DFT code, RPBE relaxation (3 atoms, 6×6×6 k-mesh, 5 steps): 2 s on 4 vCPUs (Intel Xeon)"}, {"method": "PBEsol, at 300 K with vibrations, on the crystal relaxed again in that", "program": "Our DFT code; the learned potential PET-OMAD; the learned potential PET-MAD; the learned potential PET-OMat", "relaxed_again_from": "r²SCAN", "calculation": "quasi-harmonic phonons", "notes": ["Learned potentials only chose its wavevectors and screened its stability."], "values": {"volume": 13.3}, "details": {"volume": "and 13.01 without them"}, "minus_measured": {"volume": 0.26}, "vCPU_hours": 0.75, "longest_run": "Our DFT code, PBEsol single point (12 atoms, 96 k-points): 42 s on 4 vCPUs (Intel Xeon)"}], "GGAs with dispersion forces": [{"method": "BEEF-vdW", "program": "VASP 6.6.1", "values": {"volume": 14.0, "a": 5.518}, "minus_measured": {"volume": 0.96, "a": 0.13}, "volume_above_measured_percent": 7.4}, {"method": "optB86b-vdW", "program": "VASP 6.6.1", "values": {"volume": 13.25, "a": 5.418}, "minus_measured": {"volume": 0.21, "a": 0.03}, "volume_above_measured_percent": 1.7}, {"method": "optB88-vdW", "program": "VASP 6.6.1", "values": {"volume": 13.37, "a": 5.433}, "minus_measured": {"volume": 0.33, "a": 0.045}, "volume_above_measured_percent": 2.6}, {"method": "PBE+D3", "program": "our DFT code", "values": {"volume": 13.45, "a": 5.445}, "minus_measured": {"volume": 0.41, "a": 0.057}, "volume_above_measured_percent": 3.2, "vCPU_hours": 0.0089, "longest_run": "Our DFT code, PBE+D3 single point (3 atoms, 6×6×6 k-mesh, spin-polarised): 2 s on 4 vCPUs (Intel Xeon)"}, {"method": "rev-vdW-DF2", "program": "VASP 6.6.1", "values": {"volume": 13.31, "a": 5.425}, "minus_measured": {"volume": 0.27, "a": 0.037}, "volume_above_measured_percent": 2.1}, {"method": "revPBE+D3", "program": "our DFT code", "values": {"volume": 13.69, "a": 5.476}, "minus_measured": {"volume": 0.65, "a": 0.088}, "volume_above_measured_percent": 5.0, "vCPU_hours": 0.011, "longest_run": "Our DFT code, revPBE+D3 single point with band energies (3 atoms, 6×6×6 k-mesh, bands at 15 k-points): 3 s on 4 vCPUs (Intel Xeon)"}, {"method": "rVV10", "program": "VASP 6.6.1", "values": {"volume": 13.56, "a": 5.459}, "minus_measured": {"volume": 0.52, "a": 0.071}, "volume_above_measured_percent": 4.0}, {"method": "vdW-DF-cx", "program": "VASP 6.6.1", "values": {"volume": 13.13, "a": 5.401}, "minus_measured": {"volume": 0.09, "a": 0.013}, "volume_above_measured_percent": 0.7}, {"method": "vdW-DF2", "program": "VASP 6.6.1", "values": {"volume": 14.22, "a": 5.547}, "minus_measured": {"volume": 1.18, "a": 0.159}, "volume_above_measured_percent": 9.1}, {"method": "vdW-DF3-opt2", "program": "VASP 6.6.1", "values": {"volume": 13.21, "a": 5.411}, "minus_measured": {"volume": 0.17, "a": 0.023}, "volume_above_measured_percent": 1.3}], "meta-GGAs": [{"method": "LAK", "program": "VASP 6.6.1", "values": {"volume": 13.39, "a": 5.436}, "minus_measured": {"volume": 0.35, "a": 0.048}, "volume_above_measured_percent": 2.7}, {"method": "MS2", "program": "VASP 6.6.1", "values": {"volume": 13.07, "a": 5.392}, "minus_measured": {"volume": 0.03, "a": 0.004}, "volume_above_measured_percent": 0.2}, {"method": "OFR2", "program": "VASP 6.6.1", "values": {"volume": 12.89, "a": 5.368}, "minus_measured": {"volume": -0.15, "a": -0.02}, "volume_above_measured_percent": -1.1}, {"method": "revTPSS", "program": "VASP 6.6.1", "values": {"volume": 13.26, "a": 5.419}, "minus_measured": {"volume": 0.22, "a": 0.031}, "volume_above_measured_percent": 1.7}, {"method": "r²SCAN", "program": "our DFT code", "values": {"volume": 13.04, "a": 5.388}, "minus_measured": {"volume": 0.0, "a": 0.0}, "volume_above_measured_percent": 0.0, "vCPU_hours": 0.014, "longest_run": "Our DFT code, r²SCAN single point (3 atoms, 1,024 k-points): 4 s on 4 vCPUs (Intel Xeon)"}, {"method": "r²SCAN", "program": "VASP 6.6.1", "values": {"volume": 13.04, "a": 5.389}, "minus_measured": {"volume": 0.0, "a": 0.001}, "volume_above_measured_percent": 0.1}, {"method": "r²SCAN", "program": "ABINIT 10.8.3", "values": {"volume": 13.04, "a": 5.389}, "minus_measured": {"volume": 0.0, "a": 0.001}, "volume_above_measured_percent": 0.1}, {"method": "r²SCAN+D3", "program": "our DFT code", "values": {"volume": 12.93, "a": 5.373}, "minus_measured": {"volume": -0.11, "a": -0.015}, "volume_above_measured_percent": -0.8, "vCPU_hours": 0.017, "longest_run": "Our DFT code, r²SCAN+D3 single point (3 atoms, 1,024 k-points): 4 s on 4 vCPUs (Intel Xeon)"}, {"method": "r²SCAN+D4", "program": "our DFT code", "values": {"volume": 12.95, "a": 5.376}, "minus_measured": {"volume": -0.09, "a": -0.012}, "volume_above_measured_percent": -0.7, "vCPU_hours": 0.01, "longest_run": "Our DFT code, r²SCAN+D4 single point (3 atoms, 6×6×6 k-mesh, spin-polarised): 2 s on 4 vCPUs (Intel Xeon)"}, {"method": "r²SCAN+rVV10", "program": "our DFT code", "values": {"volume": 12.87, "a": 5.365}, "minus_measured": {"volume": -0.17, "a": -0.023}, "volume_above_measured_percent": -1.3, "vCPU_hours": 0.022, "longest_run": "Our DFT code, r²SCAN+rVV10 relaxation (3 atoms, 6×6×6 k-mesh, 4 steps): 11 s on 4 vCPUs (Intel Xeon)"}, {"method": "r²SCAN-L", "program": "VASP 6.6.1", "values": {"volume": 13.17, "a": 5.407}, "minus_measured": {"volume": 0.13, "a": 0.019}, "volume_above_measured_percent": 1.1}, {"method": "SCAN", "program": "VASP 6.6.1", "values": {"volume": 12.99, "a": 5.382}, "minus_measured": {"volume": -0.05, "a": -0.006}, "volume_above_measured_percent": -0.4}, {"method": "r²SCAN, at 300 K with vibrations", "program": "Our DFT code; the learned potential PET-OMAD; the learned potential PET-MAD; the learned potential PET-OMat", "structure_from": "r²SCAN", "calculation": "quasi-harmonic phonons", "notes": ["Learned potentials only chose its wavevectors and screened its stability."], "values": {"volume": 13.3}, "details": {"volume": "and 13.04 without them"}, "minus_measured": {"volume": 0.26}, "vCPU_hours": 1.5, "longest_run": "Our DFT code, r²SCAN single point (12 atoms, 60 k-points): 1.7 min on 4 vCPUs (Intel Xeon)"}], "hybrid functionals": [{"method": "B3LYP", "program": "our DFT code", "values": {"volume": 13.57, "a": 5.46}, "minus_measured": {"volume": 0.53, "a": 0.072}, "volume_above_measured_percent": 4.1, "vCPU_hours": 0.08, "longest_run": "Our DFT code, B3LYP single point with band energies (3 atoms, 5×5×5 k-mesh, bands at 1 k-point): 9 s on 16 vCPUs (Intel Xeon)"}, {"method": "HSE06", "program": "our DFT code", "values": {"volume": 13.25, "a": 5.418}, "minus_measured": {"volume": 0.21, "a": 0.03}, "volume_above_measured_percent": 1.7, "vCPU_hours": 0.13, "longest_run": "Our DFT code, HSE06 relaxation (3 atoms, 4×4×4 k-mesh, 4 steps): 18 s on 16 vCPUs (Intel Xeon)"}, {"method": "HSE06", "program": "VASP 6.6.1", "values": {"volume": 13.24, "a": 5.416}, "minus_measured": {"volume": 0.2, "a": 0.028}, "volume_above_measured_percent": 1.6}, {"method": "HSE06+D3", "program": "our DFT code", "values": {"volume": 12.96, "a": 5.378}, "minus_measured": {"volume": -0.08, "a": -0.01}, "volume_above_measured_percent": -0.6, "vCPU_hours": 0.086, "longest_run": "Our DFT code, r²SCAN+rVV10 relaxation (3 atoms, 6×6×6 k-mesh, 4 steps): 11 s on 4 vCPUs (Intel Xeon)"}, {"method": "HSEsol", "program": "our DFT code", "values": {"volume": 12.73, "a": 5.345}, "minus_measured": {"volume": -0.31, "a": -0.043}, "volume_above_measured_percent": -2.4, "vCPU_hours": 0.087, "longest_run": "Our DFT code, HSEsol single point with band energies (3 atoms, 5×5×5 k-mesh, bands at 1 k-point): 9 s on 16 vCPUs (Intel Xeon)"}, {"method": "PBE0", "program": "our DFT code", "values": {"volume": 13.22, "a": 5.413}, "minus_measured": {"volume": 0.18, "a": 0.025}, "volume_above_measured_percent": 1.4, "vCPU_hours": 0.061, "longest_run": "Our DFT code, PBE0 relaxation (3 atoms, 4×4×4 k-mesh, 4 steps): 6 s on 16 vCPUs (Intel Xeon)"}, {"method": "r²SCAN0", "program": "our DFT code", "values": {"volume": 12.83, "a": 5.36}, "minus_measured": {"volume": -0.21, "a": -0.028}, "volume_above_measured_percent": -1.6, "vCPU_hours": 0.053, "longest_run": "Our DFT code, r²SCAN0 relaxation (3 atoms, 4×4×4 k-mesh, 3 steps): 6 s on 16 vCPUs (Intel Xeon)"}, {"method": "r²SCANh", "program": "our DFT code", "values": {"volume": 12.95, "a": 5.376}, "minus_measured": {"volume": -0.09, "a": -0.012}, "volume_above_measured_percent": -0.7, "vCPU_hours": 0.11, "longest_run": "Our DFT code, r²SCANh relaxation (3 atoms, 4×4×4 k-mesh, 3 steps): 15 s on 16 vCPUs (Intel Xeon)"}], "quantum Monte Carlo and coupled clusters": [{"method": "AFQMC", "program": "Our DFT code; VASP 6.6.1", "structure_from": "r²SCAN", "calculation": "AFQMC on the volume", "qualified_as": {"volume": "in a supercell of 6 atoms, carried to the infinite crystal by the RPA"}, "uncertainty_of_the_calculation": {"volume": 0.18}, "notes": ["Our DFT code calculated the energy by auxiliary-field quantum Monte Carlo (AFQMC) at 11.80, 13.04 and 14.41 Å³ per atom, in a supercell of 6 atoms at one k-point, with a basis made from PBEsol's orbitals. VASP carried it to the infinite crystal by the random-phase approximation (RPA) on Hartree–Fock orbitals."], "values": {"volume": 12.95}, "minus_measured": {"volume": -0.09}}]}}